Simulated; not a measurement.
{"formula": "AsI3", "space_group": "R-3", "property": "cell", "units": {"volume": "Å³ per atom", "a": "Å", "c": "Å"}, "notes": ["The measured volume is a single paper's, mostly at room temperature, and other papers' can differ from it by 1 or 2%.", "A calculated cell leaves out zero-point and thermal expansion, unless its method names them.", "The starting structure is a measured one from the Crystallography Open Database, with 8 atoms in the primitive cell.", "A method without structure_from relaxed the crystal itself. Its time sums all of its runs on this crystal, with any search of magnetic orders. A method with structure_from starts from that ground state, whose runs its time leaves out, and so does one with relaxed_again_from, which then relaxes the crystal by its own method. Runs on elements and free atoms, which many crystals share, are mostly left out too. Machines differ, so like runs' times can differ severalfold. K-points are counted before symmetry."], "caution": "Some of these results are doubtful; see the notes after them.", "measured": [{"quantity": "volume", "value": 40.19, "conditions": "at an unlisted temperature", "source": "Trotter, Zeitschrift für Kristallographie 121, 81, 1965; COD 9008097"}, {"quantity": "a", "value": 7.208, "conditions": "at an unlisted temperature", "source": "Trotter, Zeitschrift für Kristallographie 121, 81, 1965; COD 9008097"}, {"quantity": "c", "value": 21.436, "conditions": "at an unlisted temperature", "source": "Trotter, Zeitschrift für Kristallographie 121, 81, 1965; COD 9008097"}], "calculated": {"learned potentials": [{"method": "MACE-MPA-0 (a learned potential that was trained on PBE), at its own relaxed structure and not DFT's", "program": "UPET 0.3.1; MACE 0.3.16; ASE 3.30", "calculation": "a look by learned potentials", "notes": ["If its parts are held together only weakly, the volume can be far off, since the energy then changes little with the gaps between them and no potential has dispersion."], "values": {"volume": 44.13}, "minus_measured": {"volume": 3.94}, "vCPU_hours": 0.65, "longest_run": "The learned potentials MACE-MPA-0, PET-MAD, PET-OMat and PET-OMATPES, relaxation in each (24 atoms): 3.3 min on 4 vCPUs (AMD EPYC)", "time_is_shared_with": ["PET-MAD"]}, {"method": "PET-MAD (a learned potential that was trained on r²SCAN), at its own relaxed structure and not DFT's", "program": "UPET 0.3.1; MACE 0.3.16; ASE 3.30", "calculation": "a look by learned potentials", "notes": ["If its parts are held together only weakly, the volume can be far off, since the energy then changes little with the gaps between them and no potential has dispersion."], "values": {"volume": 42.05}, "minus_measured": {"volume": 1.86}, "vCPU_hours": 0.65, "longest_run": "The learned potentials MACE-MPA-0, PET-MAD, PET-OMat and PET-OMATPES, relaxation in each (24 atoms): 3.3 min on 4 vCPUs (AMD EPYC)", "time_is_shared_with": ["MACE-MPA-0"]}], "the local density approximation": [{"method": "LDA", "program": "our DFT code", "caution": "Some of these results are doubtful; see the notes after them.", "values": {"volume": 34.11, "a": 6.971, "c": 19.449}, "minus_measured": {"volume": -6.08, "a": -0.237, "c": -1.987}, "volume_above_measured_percent": -15.1, "vCPU_hours": 0.14, "longest_run": "Our DFT code, LDA relaxation (8 atoms, 50 k-points, 12 steps): 37 s on 4 vCPUs (AMD EPYC)"}], "GGAs": [{"method": "AM05", "program": "VASP 6.6.1", "caution": "Some of these results are doubtful; see the notes after them.", "values": {"volume": 65.96}, "minus_measured": {"volume": 25.77}, "volume_above_measured_percent": 64.1}, {"method": "BLYP", "program": "our DFT code", "caution": "Some of these results are doubtful; see the notes after them.", "values": {"volume": 189.67}, "minus_measured": {"volume": 149.48}, "volume_above_measured_percent": 372.0, "vCPU_hours": 0.52, "longest_run": "Our DFT code, BLYP relaxation, unconverged (8 atoms, 32 k-points, 30 steps): 2.4 min on 4 vCPUs (AMD EPYC)"}, {"method": "PBE", "program": "VASP 6.6.1", "caution": "Some of these results are doubtful; see the notes after them.", "values": {"volume": 44.12, "a": 7.331, "c": 22.748}, "minus_measured": {"volume": 3.93, "a": 0.123, "c": 1.312}, "volume_above_measured_percent": 9.8}, {"method": "PBE", "program": "our DFT code", "caution": "Some of these results are doubtful; see the notes after them.", "values": {"volume": 43.66, "a": 7.309, "c": 22.645}, "minus_measured": {"volume": 3.47, "a": 0.101, "c": 1.209}, "volume_above_measured_percent": 8.6, "vCPU_hours": 0.051, "longest_run": "Our DFT code, PBE relaxation (8 atoms, 32 k-points, 12 steps): 14 s on 4 vCPUs (AMD EPYC)"}, {"method": "PBEsol", "program": "our DFT code", "caution": "Some of these results are doubtful; see the notes after them.", "values": {"volume": 36.49, "a": 7.08, "c": 20.17}, "minus_measured": {"volume": -3.7, "a": -0.128, "c": -1.266}, "volume_above_measured_percent": -9.2, "vCPU_hours": 0.091, "longest_run": "Our DFT code, PBEsol single point with band energies (8 atoms, 50 k-points, bands at 76 k-points): 9 s on 4 vCPUs (AMD EPYC)"}, {"method": "PBEsol", "program": "VASP 6.6.1", "caution": "Some of these results are doubtful; see the notes after them.", "values": {"volume": 36.58, "a": 7.082, "c": 20.211}, "minus_measured": {"volume": -3.61, "a": -0.126, "c": -1.225}, "volume_above_measured_percent": -9.0}, {"method": "revPBE", "program": "our DFT code", "caution": "Some of these results are doubtful; see the notes after them.", "values": {"volume": 94.91, "a": 9.067, "c": 31.995}, "minus_measured": {"volume": 54.72, "a": 1.859, "c": 10.559}, "volume_above_measured_percent": 136.2, "vCPU_hours": 0.58, "longest_run": "Our DFT code, revPBE relaxation, unconverged (8 atoms, 32 k-points, 30 steps): 2.2 min on 4 vCPUs (AMD EPYC)"}, {"method": "RPBE", "program": "our DFT code", "caution": "Some of these results are doubtful; see the notes after them.", "values": {"volume": 79.03, "a": 8.597, "c": 29.632}, "minus_measured": {"volume": 38.84, "a": 1.389, "c": 8.196}, "volume_above_measured_percent": 96.7, "vCPU_hours": 0.24, "longest_run": "Our DFT code, RPBE relaxation (8 atoms, 32 k-points, 29 steps): 2.5 min on 4 vCPUs (AMD EPYC)"}], "GGAs with dispersion forces": [{"method": "BEEF-vdW", "program": "VASP 6.6.1", "values": {"volume": 48.37, "a": 7.619, "c": 23.095}, "minus_measured": {"volume": 8.18, "a": 0.411, "c": 1.659}, "volume_above_measured_percent": 20.4}, {"method": "optB86b-vdW", "program": "VASP 6.6.1", "caution": "Some of these results are doubtful; see the notes after them.", "values": {"volume": 36.76, "a": 7.114, "c": 20.132}, "minus_measured": {"volume": -3.43, "a": -0.094, "c": -1.304}, "volume_above_measured_percent": -8.5}, {"method": "optB88-vdW", "program": "VASP 6.6.1", "caution": "Some of these results are doubtful; see the notes after them.", "values": {"volume": 37.7, "a": 7.179, "c": 20.275}, "minus_measured": {"volume": -2.49, "a": -0.029, "c": -1.161}, "volume_above_measured_percent": -6.2}, {"method": "PBE+D3", "program": "our DFT code", "caution": "Some of these results are doubtful; see the notes after them.", "values": {"volume": 36.2, "a": 7.081, "c": 20.01}, "minus_measured": {"volume": -3.99, "a": -0.127, "c": -1.426}, "volume_above_measured_percent": -9.9, "vCPU_hours": 0.14, "longest_run": "Our DFT code, PBE+D3 relaxation (8 atoms, 32 k-points, 11 steps): 37 s on 4 vCPUs (AMD EPYC)"}, {"method": "rev-vdW-DF2", "program": "VASP 6.6.1", "caution": "Some of these results are doubtful; see the notes after them.", "values": {"volume": 36.92, "a": 7.127, "c": 20.143}, "minus_measured": {"volume": -3.27, "a": -0.081, "c": -1.293}, "volume_above_measured_percent": -8.1}, {"method": "revPBE+D3", "program": "our DFT code", "caution": "Some of these results are doubtful; see the notes after them.", "values": {"volume": 35.22, "a": 7.021, "c": 19.8}, "minus_measured": {"volume": -4.97, "a": -0.187, "c": -1.636}, "volume_above_measured_percent": -12.4, "vCPU_hours": 0.15, "longest_run": "Our DFT code, revPBE+D3 relaxation (8 atoms, 32 k-points, 12 steps): 34 s on 4 vCPUs (AMD EPYC)"}, {"method": "rVV10", "program": "VASP 6.6.1", "caution": "Some of these results are doubtful; see the notes after them.", "values": {"volume": 37.92, "a": 7.221, "c": 20.156}, "minus_measured": {"volume": -2.27, "a": 0.013, "c": -1.28}, "volume_above_measured_percent": -5.6}, {"method": "vdW-DF-cx", "program": "VASP 6.6.1", "caution": "Some of these results are doubtful; see the notes after them.", "values": {"volume": 36.0, "a": 7.064, "c": 19.993}, "minus_measured": {"volume": -4.19, "a": -0.144, "c": -1.443}, "volume_above_measured_percent": -10.4}, {"method": "vdW-DF2", "program": "VASP 6.6.1", "values": {"volume": 44.8, "a": 7.504, "c": 22.048}, "minus_measured": {"volume": 4.61, "a": 0.296, "c": 0.612}, "volume_above_measured_percent": 11.5}, {"method": "vdW-DF3-opt2", "program": "VASP 6.6.1", "caution": "Some of these results are doubtful; see the notes after them.", "values": {"volume": 36.38, "a": 7.101, "c": 19.993}, "minus_measured": {"volume": -3.81, "a": -0.107, "c": -1.443}, "volume_above_measured_percent": -9.5}], "meta-GGAs": [{"method": "LAK", "program": "VASP 6.6.1", "values": {"volume": 44.37, "a": 7.381, "c": 22.569}, "minus_measured": {"volume": 4.18, "a": 0.173, "c": 1.133}, "volume_above_measured_percent": 10.4}, {"method": "MS2", "program": "VASP 6.6.1", "values": {"volume": 41.65, "a": 7.324, "c": 21.519}, "minus_measured": {"volume": 1.46, "a": 0.116, "c": 0.083}, "volume_above_measured_percent": 3.6}, {"method": "OFR2", "program": "VASP 6.6.1", "caution": "Some of these results are doubtful; see the notes after them.", "values": {"volume": 36.91, "a": 7.097, "c": 20.306}, "minus_measured": {"volume": -3.28, "a": -0.111, "c": -1.13}, "volume_above_measured_percent": -8.2}, {"method": "r²SCAN", "program": "our DFT code", "values": {"volume": 42.72, "a": 7.368, "c": 21.809}, "minus_measured": {"volume": 2.53, "a": 0.16, "c": 0.373}, "volume_above_measured_percent": 6.3, "vCPU_hours": 0.19, "longest_run": "Our DFT code, r²SCAN relaxation (8 atoms, 32 k-points, 8 steps): 39 s on 4 vCPUs (AMD EPYC)"}, {"method": "r²SCAN", "program": "VASP 6.6.1", "values": {"volume": 42.74, "a": 7.368, "c": 21.817}, "minus_measured": {"volume": 2.55, "a": 0.16, "c": 0.381}, "volume_above_measured_percent": 6.3}, {"method": "r²SCAN", "program": "ABINIT 10.8.3", "values": {"volume": 42.12, "a": 7.349, "c": 21.618}, "minus_measured": {"volume": 1.93, "a": 0.141, "c": 0.182}, "volume_above_measured_percent": 4.8}, {"method": "r²SCAN+D3", "program": "our DFT code", "values": {"volume": 38.9, "a": 7.205, "c": 20.769}, "minus_measured": {"volume": -1.29, "a": -0.003, "c": -0.667}, "volume_above_measured_percent": -3.2, "vCPU_hours": 0.42, "longest_run": "Our DFT code, r²SCAN+D3 relaxation (8 atoms, 5×5×5 k-mesh, 5 steps): 69 s on 16 vCPUs (AMD EPYC)"}, {"method": "r²SCAN+D4", "program": "our DFT code", "values": {"volume": 39.66, "a": 7.238, "c": 20.978}, "minus_measured": {"volume": -0.53, "a": 0.03, "c": -0.458}, "volume_above_measured_percent": -1.3, "vCPU_hours": 0.2, "longest_run": "Our DFT code, r²SCAN+D4 relaxation (8 atoms, 32 k-points, 9 steps): 34 s on 4 vCPUs (AMD EPYC)"}, {"method": "r²SCAN+rVV10", "program": "our DFT code", "values": {"volume": 37.73, "a": 7.156, "c": 20.419}, "minus_measured": {"volume": -2.46, "a": -0.052, "c": -1.017}, "volume_above_measured_percent": -6.1, "vCPU_hours": 0.57, "longest_run": "Our DFT code, r²SCAN+rVV10 relaxation (8 atoms, 32 k-points, 13 steps): 3.4 min on 4 vCPUs (AMD EPYC)"}, {"method": "r²SCAN-L", "program": "VASP 6.6.1", "values": {"volume": 41.99, "a": 7.337, "c": 21.616}, "minus_measured": {"volume": 1.8, "a": 0.129, "c": 0.18}, "volume_above_measured_percent": 4.5}, {"method": "SCAN", "program": "VASP 6.6.1", "caution": "Some of these results are doubtful; see the notes after them.", "values": {"volume": 38.74, "a": 7.181, "c": 20.822}, "minus_measured": {"volume": -1.45, "a": -0.027, "c": -0.614}, "volume_above_measured_percent": -3.6}], "hybrid functionals": [{"method": "B3LYP", "program": "our DFT code", "caution": "Some of these results are doubtful; see the notes after them.", "values": {"volume": 83.26}, "minus_measured": {"volume": 43.07}, "volume_above_measured_percent": 107.2, "vCPU_hours": 11, "longest_run": "Our DFT code, B3LYP relaxation (8 atoms, 16 k-points, 27 steps): 24 min on 16 vCPUs (Intel Xeon)"}, {"method": "HSE06", "program": "our DFT code", "values": {"volume": 47.57, "a": 7.553, "c": 23.111}, "minus_measured": {"volume": 7.38, "a": 0.345, "c": 1.675}, "volume_above_measured_percent": 18.4, "vCPU_hours": 2.3, "longest_run": "Our DFT code, HSE06 relaxation (8 atoms, 16 k-points, 9 steps): 2.7 min on 16 vCPUs (AMD EPYC)"}, {"method": "HSE06", "program": "VASP 6.6.1", "values": {"volume": 48.89, "a": 7.616, "c": 23.356}, "minus_measured": {"volume": 8.7, "a": 0.408, "c": 1.92}, "volume_above_measured_percent": 21.6}, {"method": "HSE06+D3", "program": "our DFT code", "values": {"volume": 35.66, "a": 7.036, "c": 19.963}, "minus_measured": {"volume": -4.53, "a": -0.172, "c": -1.473}, "volume_above_measured_percent": -11.3, "vCPU_hours": 1.5, "longest_run": "Our DFT code, r²SCAN+rVV10 relaxation (8 atoms, 32 k-points, 13 steps): 3.4 min on 4 vCPUs (AMD EPYC)"}, {"method": "HSEsol", "program": "our DFT code", "values": {"volume": 38.48, "a": 7.176, "c": 20.708}, "minus_measured": {"volume": -1.71, "a": -0.032, "c": -0.728}, "volume_above_measured_percent": -4.2, "vCPU_hours": 3.4, "longest_run": "Our DFT code, HSEsol relaxation (8 atoms, 16 k-points, 9 steps): 9.8 min on 16 vCPUs (AMD EPYC)"}, {"method": "PBE0", "program": "our DFT code", "caution": "Some of these results are doubtful; see the notes after them.", "values": {"volume": 48.38, "a": 7.57, "c": 23.395}, "minus_measured": {"volume": 8.19, "a": 0.362, "c": 1.959}, "volume_above_measured_percent": 20.4, "vCPU_hours": 0.45, "longest_run": "Our DFT code, PBE0 relaxation (8 atoms, 16 k-points, 8 steps): 46 s on 16 vCPUs (Intel Xeon)"}, {"method": "r²SCAN0", "program": "our DFT code", "values": {"volume": 44.14, "a": 7.412, "c": 22.27}, "minus_measured": {"volume": 3.95, "a": 0.204, "c": 0.834}, "volume_above_measured_percent": 9.8, "vCPU_hours": 1.3, "longest_run": "Our DFT code, r²SCAN0 relaxation (8 atoms, 16 k-points, 9 steps): 3.1 min on 16 vCPUs (AMD EPYC)"}, {"method": "r²SCANh", "program": "our DFT code", "values": {"volume": 43.54, "a": 7.393, "c": 22.077}, "minus_measured": {"volume": 3.35, "a": 0.185, "c": 0.641}, "volume_above_measured_percent": 8.3, "vCPU_hours": 0.97, "longest_run": "Our DFT code, r²SCANh relaxation (8 atoms, 16 k-points, 7 steps): 2.0 min on 16 vCPUs (AMD EPYC)"}]}, "without_a_value": [{"methods": ["revTPSS in VASP"], "why": "It gave no result. The structure did not settle into a minimum."}], "notes_on_the_results": {"notes_on_several_methods": [{"methods": ["LDA", "AM05", "BLYP", "PBE", "PBEsol", "revPBE", "RPBE", "optB86b-vdW", "optB88-vdW", "PBE+D3", "rev-vdW-DF2", "revPBE+D3", "rVV10", "vdW-DF-cx", "vdW-DF3-opt2", "OFR2", "SCAN", "B3LYP"], "note": "Its relaxation moved far from the starting structure, so its bonding may differ from the real crystal's."}, {"methods": ["AM05", "BLYP", "revPBE", "RPBE", "B3LYP", "HSE06 in VASP 6.6.1", "PBE0"], "note": "Its layers, chains or molecules are all but unbound in this functional, so its volume probably depends on where the relaxation stopped."}]}}